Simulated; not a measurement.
{"formula": "Ti3AlC2", "space_group": "P6_3/mmc", "property": "stiffness", "units": {"bulk modulus": "GPa", "hardness": "GPa"}, "notes": ["Crystals usually soften as they warm, so a modulus that is measured at room temperature tends to lie below the true one at 0 K.", "A hardness depends on the load, and on the sample's defects and grain size.", "The starting structure is a calculated one from the Materials Project, with 12 atoms in the primitive cell.", "A method without structure_from relaxed the crystal itself. Its time sums all of its runs on this crystal, with any search of magnetic orders. A method with structure_from starts from that ground state, whose runs its time leaves out, and so does one with relaxed_again_from, which then relaxes the crystal by its own method. Runs on elements and free atoms, which many crystals share, are mostly left out too. Machines differ, so like runs' times can differ severalfold. K-points are counted before symmetry."], "notes_on_several_methods": [{"methods": ["B3LYP", "PBE0", "r²SCAN0", "r²SCANh"], "note": "With unscreened exchange a metal's shear constants may be further off."}, {"methods": ["B3LYP", "HSE06", "HSE06+D3", "HSEsol", "PBE0", "r²SCAN0", "r²SCANh"], "note": "Those differ slightly, which adds to the error of any difference between the runs, and can by itself fail a check."}], "caution": "Some of these results are doubtful; see the notes after them.", "measured": [{"quantity": "bulk modulus", "value": 165, "conditions": "for a composition of Ti₃Al₁.₁C₁.₈, at room temperature, by pulse-echo ultrasound", "source": "quoted by Ganguly, thesis, 2006"}, {"quantity": "hardness", "value": 3.5, "conditions": "roughly, a Vickers hardness, on a polycrystal of Ti₃Al₁.₁C₁.₈", "source": "Tzenov and Barsoum, Journal of the American Ceramic Society, 2000"}], "calculated": {"learned potentials": [{"method": "PET-MAD, Reuss's bound at 300 K, on a structure that the potential relaxed and DFT didn't", "program": "the learned potential PET-MAD", "relaxed_again_from": "r²SCAN", "calculation": "quasi-harmonic phonons in a learned potential", "values": {"bulk modulus": 156}, "details": {"bulk modulus": "and 159.5 at 0 K without vibrations"}, "minus_measured": {"bulk modulus": -9}, "vCPU_hours": 0.25, "longest_run": "The learned potential PET-MAD, relaxation, and quasi-harmonic phonons in supercells (12-atom unit cell): 3.5 min on 4 vCPUs (Intel Xeon)"}, {"method": "PET-OMAD, Reuss's bound at 300 K, on a structure that the potential relaxed and DFT didn't", "program": "the learned potential PET-OMAD", "relaxed_again_from": "r²SCAN", "calculation": "quasi-harmonic phonons in a learned potential", "values": {"bulk modulus": 145}, "details": {"bulk modulus": "and 148.8 at 0 K without vibrations"}, "minus_measured": {"bulk modulus": -20}, "vCPU_hours": 0.21, "longest_run": "The learned potential PET-OMAD, relaxation, and quasi-harmonic phonons in supercells (12-atom unit cell): 2.9 min on 4 vCPUs (Intel Xeon)"}, {"method": "PET-OMat, Reuss's bound at 300 K, on a structure that the potential relaxed and DFT didn't", "program": "the learned potential PET-OMat", "relaxed_again_from": "r²SCAN", "calculation": "quasi-harmonic phonons in a learned potential", "values": {"bulk modulus": 147}, "details": {"bulk modulus": "and 153.3 at 0 K without vibrations"}, "minus_measured": {"bulk modulus": -18}, "vCPU_hours": 0.21, "longest_run": "The learned potential PET-OMat, relaxation, and quasi-harmonic phonons in supercells (12-atom unit cell): 3.0 min on 4 vCPUs (Intel Xeon)"}], "the local density approximation": [{"method": "LDA", "program": "our DFT code", "structure_from": "LDA", "calculation": "small strains", "values": {"bulk modulus": 177}, "minus_measured": {"bulk modulus": 12}, "vCPU_hours": 1.3, "longest_run": "Our DFT code, LDA relaxation in a fixed cell for the elastic constants (12 atoms, 1,936 k-points, 5 steps): 2.0 min on 16 vCPUs (Intel Xeon)"}], "GGAs": [{"method": "AM05", "program": "VASP 6.6.1", "structure_from": "AM05", "calculation": "small strains", "values": {"bulk modulus": 169}, "minus_measured": {"bulk modulus": 4}}, {"method": "BLYP", "program": "our DFT code", "structure_from": "BLYP", "calculation": "small strains", "values": {"bulk modulus": 143}, "minus_measured": {"bulk modulus": -22}, "vCPU_hours": 0.63, "longest_run": "Our DFT code, BLYP relaxation in a fixed cell for the elastic constants (12 atoms, 1,936 k-points, 5 steps): 62 s on 16 vCPUs (AMD EPYC)"}, {"method": "PBE", "program": "our DFT code", "structure_from": "PBE", "calculation": "small strains", "values": {"bulk modulus": 158}, "minus_measured": {"bulk modulus": -7}, "vCPU_hours": 0.89, "longest_run": "Our DFT code, PBE relaxation in a fixed cell for the elastic constants (12 atoms, 1,936 k-points, 5 steps): 1.8 min on 16 vCPUs (Intel Xeon)"}, {"method": "PBEsol", "program": "our DFT code", "structure_from": "PBEsol", "calculation": "small strains", "values": {"bulk modulus": 168}, "minus_measured": {"bulk modulus": 3}, "vCPU_hours": 0.78, "longest_run": "Our DFT code, PBEsol relaxation in a fixed cell for the elastic constants (12 atoms, 1,936 k-points, 5 steps): 70 s on 16 vCPUs (AMD EPYC)"}, {"method": "PBEsol, Reuss's bound at 300 K, on the crystal relaxed again in that", "program": "Our DFT code; the learned potential PET-OMAD; the learned potential PET-MAD; the learned potential PET-OMat", "relaxed_again_from": "r²SCAN", "calculation": "quasi-harmonic phonons", "notes": ["Learned potentials only chose its wavevectors and screened its stability."], "values": {"bulk modulus": 161}, "details": {"bulk modulus": "and 166.7 at 0 K without vibrations"}, "minus_measured": {"bulk modulus": -4}, "vCPU_hours": 4.5, "longest_run": "Our DFT code, PBEsol single point (48 atoms, 54 k-points): 1.9 min on 16 vCPUs (Intel Xeon)"}, {"method": "revPBE", "program": "our DFT code", "structure_from": "revPBE", "calculation": "small strains", "values": {"bulk modulus": 153}, "minus_measured": {"bulk modulus": -12}, "vCPU_hours": 0.83, "longest_run": "Our DFT code, revPBE relaxation in a fixed cell for the elastic constants (12 atoms, 1,936 k-points, 5 steps): 99 s on 16 vCPUs (Intel Xeon)"}, {"method": "RPBE", "program": "our DFT code", "structure_from": "RPBE", "calculation": "small strains", "values": {"bulk modulus": 151}, "minus_measured": {"bulk modulus": -14}, "vCPU_hours": 0.59, "longest_run": "Our DFT code, RPBE relaxation in a fixed cell for the elastic constants (12 atoms, 1,936 k-points, 4 steps): 54 s on 16 vCPUs (AMD EPYC)"}], "GGAs with dispersion forces": [{"method": "BEEF-vdW", "program": "VASP 6.6.1", "structure_from": "BEEF-vdW", "calculation": "small strains", "values": {"bulk modulus": 159}, "minus_measured": {"bulk modulus": -6}}, {"method": "optB86b-vdW", "program": "VASP 6.6.1", "structure_from": "optB86b-vdW", "calculation": "small strains", "values": {"bulk modulus": 163}, "minus_measured": {"bulk modulus": -2}}, {"method": "optB88-vdW", "program": "VASP 6.6.1", "structure_from": "optB88-vdW", "calculation": "small strains", "values": {"bulk modulus": 158}, "minus_measured": {"bulk modulus": -7}}, {"method": "PBE+D3", "program": "our DFT code", "structure_from": "PBE+D3", "calculation": "small strains", "values": {"bulk modulus": 171}, "minus_measured": {"bulk modulus": 6}, "vCPU_hours": 1.1, "longest_run": "Our DFT code, PBE+D3 relaxation in a fixed cell for the elastic constants (12 atoms, 1,936 k-points, 5 steps): 2.5 min on 16 vCPUs (Intel Xeon)"}, {"method": "rev-vdW-DF2", "program": "VASP 6.6.1", "structure_from": "rev-vdW-DF2", "calculation": "small strains", "values": {"bulk modulus": 162}, "minus_measured": {"bulk modulus": -3}}, {"method": "revPBE+D3", "program": "our DFT code", "structure_from": "revPBE+D3", "calculation": "small strains", "values": {"bulk modulus": 177}, "minus_measured": {"bulk modulus": 12}, "vCPU_hours": 1.2, "longest_run": "Our DFT code, revPBE+D3 relaxation in a fixed cell for the elastic constants (12 atoms, 1,936 k-points, 5 steps): 1.8 min on 16 vCPUs (Intel Xeon)"}, {"method": "rVV10", "program": "VASP 6.6.1", "structure_from": "rVV10", "calculation": "small strains", "values": {"bulk modulus": 156}, "minus_measured": {"bulk modulus": -9}}, {"method": "vdW-DF-cx", "program": "VASP 6.6.1", "structure_from": "vdW-DF-cx", "calculation": "small strains", "values": {"bulk modulus": 166}, "minus_measured": {"bulk modulus": 1}}, {"method": "vdW-DF2", "program": "VASP 6.6.1", "structure_from": "vdW-DF2", "calculation": "small strains", "values": {"bulk modulus": 141}, "minus_measured": {"bulk modulus": -24}}, {"method": "vdW-DF3-opt2", "program": "VASP 6.6.1", "structure_from": "vdW-DF3-opt2", "calculation": "small strains", "values": {"bulk modulus": 164}, "minus_measured": {"bulk modulus": -1}}], "meta-GGAs": [{"method": "LAK", "program": "VASP 6.6.1", "structure_from": "LAK", "calculation": "small strains", "values": {"bulk modulus": 169}, "minus_measured": {"bulk modulus": 4}}, {"method": "MS2", "program": "VASP 6.6.1", "structure_from": "MS2", "calculation": "small strains", "values": {"bulk modulus": 169}, "minus_measured": {"bulk modulus": 4}}, {"method": "OFR2", "program": "VASP 6.6.1", "structure_from": "OFR2", "calculation": "small strains", "values": {"bulk modulus": 168}, "minus_measured": {"bulk modulus": 3}}, {"method": "revTPSS", "program": "VASP 6.6.1", "structure_from": "revTPSS", "calculation": "small strains", "values": {"bulk modulus": 167}, "minus_measured": {"bulk modulus": 2}}, {"method": "r²SCAN", "program": "our DFT code", "structure_from": "r²SCAN", "calculation": "small strains", "values": {"bulk modulus": 168}, "minus_measured": {"bulk modulus": 3}, "vCPU_hours": 1.9, "longest_run": "Our DFT code, r²SCAN relaxation in a fixed cell for the elastic constants (12 atoms, 1,936 k-points, 5 steps): 3.6 min on 16 vCPUs (Intel Xeon)"}, {"method": "r²SCAN", "program": "VASP 6.6.1", "structure_from": "r²SCAN", "calculation": "small strains", "values": {"bulk modulus": 167}, "minus_measured": {"bulk modulus": 2}}, {"method": "r²SCAN+D3", "program": "our DFT code", "structure_from": "r²SCAN+D3", "calculation": "small strains", "values": {"bulk modulus": 175}, "minus_measured": {"bulk modulus": 10}, "vCPU_hours": 1.7, "longest_run": "Our DFT code, r²SCAN+D3 relaxation in a fixed cell for the elastic constants (12 atoms, 1,936 k-points, 5 steps): 3.1 min on 16 vCPUs (Intel Xeon)"}, {"method": "r²SCAN+D4", "program": "our DFT code", "structure_from": "r²SCAN+D4", "calculation": "small strains", "values": {"bulk modulus": 171}, "minus_measured": {"bulk modulus": 6}, "vCPU_hours": 1.4, "longest_run": "Our DFT code, r²SCAN+D4 relaxation in a fixed cell for the elastic constants (12 atoms, 1,936 k-points, 5 steps): 1.9 min on 16 vCPUs (AMD EPYC)"}, {"method": "r²SCAN+rVV10", "program": "our DFT code", "structure_from": "r²SCAN+rVV10", "calculation": "small strains", "values": {"bulk modulus": 171}, "minus_measured": {"bulk modulus": 6}, "vCPU_hours": 1.2, "longest_run": "Our DFT code, r²SCAN+rVV10 relaxation in a fixed cell for the elastic constants (12 atoms, 1,936 k-points, 5 steps): 1.7 min on 16 vCPUs (AMD EPYC)"}, {"method": "r²SCAN, Reuss's bound at 300 K", "program": "Our DFT code; the learned potential PET-OMAD; the learned potential PET-MAD; the learned potential PET-OMat", "structure_from": "r²SCAN", "calculation": "quasi-harmonic phonons", "notes": ["Learned potentials only chose its wavevectors and screened its stability."], "values": {"bulk modulus": 161}, "details": {"bulk modulus": "and 166.9 at 0 K without vibrations"}, "minus_measured": {"bulk modulus": -4}, "vCPU_hours": 7.7, "longest_run": "Our DFT code, r²SCAN single point (48 atoms, 48 k-points): 2.3 min on 16 vCPUs (Intel Xeon)"}, {"method": "SCAN", "program": "VASP 6.6.1", "structure_from": "SCAN", "calculation": "small strains", "values": {"bulk modulus": 168}, "minus_measured": {"bulk modulus": 3}}], "hybrid functionals": [{"method": "B3LYP", "program": "our DFT code", "structure_from": "B3LYP", "calculation": "small strains in a hybrid", "notes": ["Our DFT code strained the relaxed crystal in B3LYP. Its stresses are corrected for a coarse k-mesh by runs of r²SCAN."], "caution": "Some of these results are doubtful; see the notes after them.", "values": {"bulk modulus": 164}, "minus_measured": {"bulk modulus": -1}, "vCPU_hours": 7.6, "longest_run": "Our DFT code, B3LYP relaxation in a fixed cell for the elastic constants (12 atoms, 128 k-points, 5 steps): 5.2 min on 16 vCPUs (Intel Xeon)", "notes_on_the_results": {"notes": ["With 162 k-points on the coarse mesh in place of 128, the bulk and shear moduli are 164 and 134 GPa, and single strains' stiffnesses move by up to 1%."]}}, {"method": "HSE06", "program": "our DFT code", "structure_from": "HSE06", "calculation": "small strains in HSE06", "notes": ["Our DFT code strained the relaxed crystal in HSE06. Its stresses are corrected for a coarse k-mesh by runs of r²SCAN."], "caution": "Some of these results are doubtful; see the notes after them.", "values": {"bulk modulus": 177}, "minus_measured": {"bulk modulus": 12}, "vCPU_hours": 6.1, "longest_run": "Our DFT code, HSE06 relaxation in a fixed cell for the elastic constants (12 atoms, 128 k-points, 5 steps): 5.0 min on 16 vCPUs (Intel Xeon)", "notes_on_the_results": {"notes": ["With 162 k-points on the coarse mesh in place of 128, the bulk and shear moduli are 177 and 148 GPa, and single strains' stiffnesses move by up to 1%."]}}, {"method": "HSE06+D3", "program": "our DFT code", "structure_from": "HSE06+D3", "calculation": "small strains in HSE06", "notes": ["Our DFT code strained the relaxed crystal in HSE06+D3. Its stresses are corrected for a coarse k-mesh by runs of r²SCAN+rVV10."], "caution": "Some of these results are doubtful; see the notes after them.", "values": {"bulk modulus": 194}, "minus_measured": {"bulk modulus": 29}, "vCPU_hours": 6.7, "longest_run": "Our DFT code, HSE06+D3 relaxation in a fixed cell for the elastic constants (12 atoms, 128 k-points, 4 steps): 3.8 min on 16 vCPUs (AMD EPYC)", "notes_on_the_results": {"notes": ["With 162 k-points on the coarse mesh in place of 128, the bulk and shear moduli are 194 and 163 GPa, and single strains' stiffnesses move by up to 1%."]}}, {"method": "HSEsol", "program": "our DFT code", "structure_from": "HSEsol", "calculation": "small strains in a hybrid", "notes": ["Our DFT code strained the relaxed crystal in HSEsol. Its stresses are corrected for a coarse k-mesh by runs of r²SCAN."], "caution": "Some of these results are doubtful; see the notes after them.", "values": {"bulk modulus": 184}, "minus_measured": {"bulk modulus": 19}, "vCPU_hours": 7.4, "longest_run": "Our DFT code, HSEsol relaxation in a fixed cell for the elastic constants (12 atoms, 128 k-points, 5 steps): 8.6 min on 16 vCPUs (Intel Xeon)", "notes_on_the_results": {"notes": ["With 162 k-points on the coarse mesh in place of 128, the bulk and shear moduli are 184 and 153 GPa, and single strains' stiffnesses move by up to 1%."]}}, {"method": "PBE0", "program": "our DFT code", "structure_from": "PBE0", "calculation": "small strains in a hybrid", "notes": ["Our DFT code strained the relaxed crystal in PBE0. Its stresses are corrected for a coarse k-mesh by runs of r²SCAN."], "caution": "Some of these results are doubtful; see the notes after them.", "values": {"bulk modulus": 180}, "minus_measured": {"bulk modulus": 15}, "vCPU_hours": 6.8, "longest_run": "Our DFT code, PBE0 relaxation in a fixed cell for the elastic constants (12 atoms, 128 k-points, 4 steps): 3.8 min on 16 vCPUs (AMD EPYC)", "notes_on_the_results": {"notes": ["With 162 k-points on the coarse mesh in place of 128, the bulk and shear moduli are 180 and 149 GPa, and single strains' stiffnesses move by up to 2%."]}}, {"method": "r²SCAN0", "program": "our DFT code", "structure_from": "r²SCAN0", "calculation": "small strains in a hybrid", "notes": ["Our DFT code strained the relaxed crystal in r²SCAN0. Its stresses are corrected for a coarse k-mesh by runs of r²SCAN."], "caution": "Some of these results are doubtful; see the notes after them.", "values": {"bulk modulus": 185}, "minus_measured": {"bulk modulus": 20}, "vCPU_hours": 7.2, "longest_run": "Our DFT code, r²SCAN0 relaxation in a fixed cell for the elastic constants (12 atoms, 128 k-points, 4 steps): 4.2 min on 16 vCPUs (AMD EPYC)", "notes_on_the_results": {"notes": ["With 162 k-points on the coarse mesh in place of 128, the bulk and shear moduli are 185 and 154 GPa, and single strains' stiffnesses move by up to 2%."]}}, {"method": "r²SCANh", "program": "our DFT code", "structure_from": "r²SCANh", "calculation": "small strains in a hybrid", "notes": ["Our DFT code strained the relaxed crystal in r²SCANh. Its stresses are corrected for a coarse k-mesh by runs of r²SCAN."], "caution": "Some of these results are doubtful; see the notes after them.", "values": {"bulk modulus": 176}, "minus_measured": {"bulk modulus": 11}, "vCPU_hours": 6.5, "longest_run": "Our DFT code, r²SCAN relaxation in a fixed cell for the elastic constants (12 atoms, 1,444 k-points, 6 steps): 3.0 min on 16 vCPUs (Intel Xeon)", "notes_on_the_results": {"notes": ["With 162 k-points on the coarse mesh in place of 128, the bulk and shear moduli are 176 and 145 GPa, and single strains' stiffnesses move by up to 1%."]}}], "the RPA": [{"method": "RPA", "program": "VASP 6.6.1; our DFT code", "structure_from": "r²SCAN", "calculation": "the RPA on the bulk modulus", "uncertainty_of_the_calculation": {"bulk modulus": 14}, "values": {"bulk modulus": 162}, "minus_measured": {"bulk modulus": -3}}]}, "without_a_value": [{"methods": ["AFQMC on the volume, on r²SCAN in our DFT code"], "why": "Our set-up doesn't run it: As it's set up here, AFQMC walks closed shells at one k-point, so it takes only an insulator without moments, and this crystal isn't one."}], "notes_on_the_results": {"notes_on_several_methods": [{"methods": ["B3LYP", "HSE06", "HSE06+D3", "HSEsol", "PBE0", "r²SCAN0", "r²SCANh"], "note": "r²SCAN has next to no gap there, so that correction is rough."}]}}